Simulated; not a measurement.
{"formula": "NiO", "space_group": "Fm-3m", "property": "cell", "units": {"volume": "Å³ per atom", "a": "Å"}, "notes": ["The measured volume is a single paper's, mostly at room temperature, and other papers' can differ from it by 1 or 2%.", "A calculated cell leaves out zero-point and thermal expansion, unless its method names them.", "The starting structure is a measured one from the Crystallography Open Database, with 2 atoms in the primitive cell.", "The ground states with a U are in r²SCAN+U (U = 2.4 eV on Ni) and PBE+U (U = 6.2 eV on Ni).", "Each ground state has the lowest of a few collinear magnetic orders, which needn't be the real crystal's.", "A method without structure_from relaxed the crystal itself. Its time sums all of its runs on this crystal, with any search of magnetic orders. A method with structure_from starts from that ground state, whose runs its time leaves out, and so does one with relaxed_again_from, which then relaxes the crystal by its own method. Runs on elements and free atoms, which many crystals share, are mostly left out too. Machines differ, so like runs' times can differ severalfold. K-points are counted before symmetry."], "caution": "Some of these results are doubtful; see the notes after them.", "measured": [{"quantity": "volume", "value": 9.11, "conditions": "at an unlisted temperature", "source": "Malingowski et al., Inorganic Chemistry, 2012; COD 4329325"}, {"quantity": "a", "value": 4.177, "conditions": "at an unlisted temperature", "source": "Malingowski et al., Inorganic Chemistry, 2012; COD 4329325"}], "calculated": {"learned potentials": [{"method": "PET-OMATPES (a learned potential that was trained on r²SCAN), at its own relaxed structure and not DFT's", "program": "UPET 0.3.1; MACE 0.3.16; ASE 3.30", "calculation": "a look by learned potentials", "values": {"volume": 9.17}, "minus_measured": {"volume": 0.06}, "vCPU_hours": 0.31, "longest_run": "The learned potentials MACE-MPA-0, PET-MAD, PET-OMat and PET-OMATPES, relaxation in each (35 atoms): 88 s on 4 vCPUs (AMD EPYC)"}], "the local density approximation": [{"method": "LDA", "program": "our DFT code", "values": {"volume": 8.37, "a": 4.061}, "minus_measured": {"volume": -0.74, "a": -0.116}, "volume_above_measured_percent": -8.1, "magnetic_order": "antiferromagnetic", "vCPU_hours": 0.21, "longest_run": "Our DFT code, LDA relaxation (2 atoms, 17×17×17 k-mesh, spin-polarised, 6 steps): 63 s on 4 vCPUs (Intel Xeon)"}], "GGAs": [{"method": "AM05", "program": "VASP 6.6.1", "values": {"volume": 8.72, "a": 4.117}, "minus_measured": {"volume": -0.39, "a": -0.06}, "volume_above_measured_percent": -4.2, "magnetic_order": "antiferromagnetic"}, {"method": "BLYP", "program": "our DFT code", "values": {"volume": 9.61, "a": 4.252}, "minus_measured": {"volume": 0.5, "a": 0.075}, "volume_above_measured_percent": 5.5, "magnetic_order": "antiferromagnetic", "vCPU_hours": 0.12, "longest_run": "Our DFT code, BLYP relaxation (2 atoms, 17×17×17 k-mesh, spin-polarised, 7 steps): 23 s on 4 vCPUs (Intel Xeon)"}, {"method": "PBE", "program": "VASP 6.6.1", "values": {"volume": 9.22, "a": 4.193}, "minus_measured": {"volume": 0.11, "a": 0.016}, "volume_above_measured_percent": 1.2, "magnetic_order": "antiferromagnetic"}, {"method": "PBE", "program": "our DFT code", "values": {"volume": 9.21, "a": 4.192}, "minus_measured": {"volume": 0.1, "a": 0.015}, "volume_above_measured_percent": 1.1, "magnetic_order": "antiferromagnetic", "vCPU_hours": 0.14, "longest_run": "Our DFT code, PBE single point with band energies (4 atoms, 1,323 k-points, bands at 302 k-points, spin-polarised): 20 s on 4 vCPUs (Intel Xeon)"}, {"method": "PBEsol", "program": "our DFT code", "values": {"volume": 8.74, "a": 4.12}, "minus_measured": {"volume": -0.37, "a": -0.057}, "volume_above_measured_percent": -4.1, "magnetic_order": "antiferromagnetic", "vCPU_hours": 0.31, "longest_run": "Our DFT code, PBEsol relaxation (2 atoms, 17×17×17 k-mesh, spin-polarised, 7 steps): 71 s on 4 vCPUs (Intel Xeon)"}, {"method": "PBEsol", "program": "VASP 6.6.1", "values": {"volume": 8.76, "a": 4.123}, "minus_measured": {"volume": -0.35, "a": -0.054}, "volume_above_measured_percent": -3.8, "magnetic_order": "antiferromagnetic"}, {"method": "revPBE", "program": "our DFT code", "values": {"volume": 9.44, "a": 4.227}, "minus_measured": {"volume": 0.33, "a": 0.05}, "volume_above_measured_percent": 3.7, "magnetic_order": "antiferromagnetic", "vCPU_hours": 0.17, "longest_run": "Our DFT code, revPBE relaxation (2 atoms, 22×22×22 k-mesh, spin-polarised, 4 steps): 50 s on 4 vCPUs (Intel Xeon)"}, {"method": "RPBE", "program": "our DFT code", "values": {"volume": 9.53, "a": 4.241}, "minus_measured": {"volume": 0.42, "a": 0.064}, "volume_above_measured_percent": 4.7, "magnetic_order": "antiferromagnetic", "vCPU_hours": 0.11, "longest_run": "Our DFT code, RPBE relaxation (2 atoms, 22×22×22 k-mesh, spin-polarised, 4 steps): 17 s on 4 vCPUs (Intel Xeon)"}, {"method": "PBEsol, at 300 K with vibrations, on the crystal relaxed again in that", "program": "Our DFT code; the learned potential PET-OMat", "relaxed_again_from": "r²SCAN+U", "calculation": "quasi-harmonic phonons", "magnetic_order_of_its_ground_state": "antiferromagnetic", "notes": ["Learned potentials only chose its wavevectors and screened its stability."], "values": {"volume": 8.86}, "details": {"volume": "and 8.74 without them"}, "minus_measured": {"volume": -0.25}, "vCPU_hours": 5.6, "longest_run": "Our DFT code, PBEsol single point (16 atoms, 392 k-points, spin-polarised): 4.0 min on 16 vCPUs (Intel Xeon)"}], "GGAs with dispersion forces": [{"method": "BEEF-vdW", "program": "VASP 6.6.1", "values": {"volume": 9.45, "a": 4.228}, "minus_measured": {"volume": 0.34, "a": 0.051}, "volume_above_measured_percent": 3.7, "magnetic_order": "antiferromagnetic"}, {"method": "optB86b-vdW", "program": "VASP 6.6.1", "values": {"volume": 8.98, "a": 4.158}, "minus_measured": {"volume": -0.13, "a": -0.019}, "volume_above_measured_percent": -1.4, "magnetic_order": "antiferromagnetic"}, {"method": "optB88-vdW", "program": "VASP 6.6.1", "values": {"volume": 9.15, "a": 4.183}, "minus_measured": {"volume": 0.04, "a": 0.006}, "volume_above_measured_percent": 0.4, "magnetic_order": "antiferromagnetic"}, {"method": "PBE+D3", "program": "our DFT code", "caution": "Some of these results are doubtful; see the notes after them.", "values": {"volume": 9.06, "a": 4.17}, "minus_measured": {"volume": -0.05, "a": -0.007}, "volume_above_measured_percent": -0.5, "magnetic_order": "antiferromagnetic", "vCPU_hours": 0.12, "longest_run": "Our DFT code, PBE+D3 relaxation (2 atoms, 22×22×22 k-mesh, spin-polarised, 4 steps): 20 s on 4 vCPUs (Intel Xeon)"}, {"method": "rev-vdW-DF2", "program": "VASP 6.6.1", "values": {"volume": 9.01, "a": 4.162}, "minus_measured": {"volume": -0.1, "a": -0.015}, "volume_above_measured_percent": -1.0, "magnetic_order": "antiferromagnetic"}, {"method": "revPBE+D3", "program": "our DFT code", "caution": "Some of these results are doubtful; see the notes after them.", "values": {"volume": 9.12, "a": 4.178}, "minus_measured": {"volume": 0.01, "a": 0.001}, "volume_above_measured_percent": 0.1, "magnetic_order": "antiferromagnetic", "vCPU_hours": 0.19, "longest_run": "Our DFT code, revPBE+D3 relaxation (2 atoms, 22×22×22 k-mesh, spin-polarised, 6 steps): 53 s on 4 vCPUs (Intel Xeon)"}, {"method": "rVV10", "program": "VASP 6.6.1", "values": {"volume": 9.42, "a": 4.224}, "minus_measured": {"volume": 0.31, "a": 0.047}, "volume_above_measured_percent": 3.4, "magnetic_order": "antiferromagnetic"}, {"method": "vdW-DF-cx", "program": "VASP 6.6.1", "values": {"volume": 8.85, "a": 4.137}, "minus_measured": {"volume": -0.26, "a": -0.04}, "volume_above_measured_percent": -2.8, "magnetic_order": "antiferromagnetic"}, {"method": "vdW-DF2", "program": "VASP 6.6.1", "values": {"volume": 9.96, "a": 4.303}, "minus_measured": {"volume": 0.85, "a": 0.126}, "volume_above_measured_percent": 9.3, "magnetic_order": "antiferromagnetic"}, {"method": "vdW-DF3-opt2", "program": "VASP 6.6.1", "values": {"volume": 8.97, "a": 4.156}, "minus_measured": {"volume": -0.14, "a": -0.021}, "volume_above_measured_percent": -1.5, "magnetic_order": "antiferromagnetic"}], "meta-GGAs": [{"method": "LAK", "program": "VASP 6.6.1", "values": {"volume": 9.42, "a": 4.224}, "minus_measured": {"volume": 0.31, "a": 0.047}, "volume_above_measured_percent": 3.4, "magnetic_order": "antiferromagnetic"}, {"method": "MS2", "program": "VASP 6.6.1", "values": {"volume": 9.01, "a": 4.162}, "minus_measured": {"volume": -0.1, "a": -0.015}, "volume_above_measured_percent": -1.1, "magnetic_order": "antiferromagnetic"}, {"method": "revTPSS", "program": "VASP 6.6.1", "values": {"volume": 8.98, "a": 4.156}, "minus_measured": {"volume": -0.13, "a": -0.021}, "volume_above_measured_percent": -1.5, "magnetic_order": "antiferromagnetic"}, {"method": "r²SCAN", "program": "our DFT code", "values": {"volume": 9.02, "a": 4.163}, "minus_measured": {"volume": -0.09, "a": -0.014}, "volume_above_measured_percent": -1.0, "magnetic_order": "antiferromagnetic", "vCPU_hours": 0.14, "longest_run": "Our DFT code, r²SCAN single point (2 atoms, 18×18×18 k-mesh, spin-polarised): 18 s on 4 vCPUs (Intel Xeon)"}, {"method": "r²SCAN", "program": "VASP 6.6.1", "values": {"volume": 9.03, "a": 4.165}, "minus_measured": {"volume": -0.08, "a": -0.012}, "volume_above_measured_percent": -0.9, "magnetic_order": "antiferromagnetic"}, {"method": "r²SCAN", "program": "ABINIT 10.8.3", "values": {"volume": 9.03, "a": 4.164}, "minus_measured": {"volume": -0.08, "a": -0.013}, "volume_above_measured_percent": -0.9, "magnetic_order": "antiferromagnetic"}, {"method": "r²SCAN+D3", "program": "our DFT code", "caution": "Some of these results are doubtful; see the notes after them.", "values": {"volume": 8.96, "a": 4.154}, "minus_measured": {"volume": -0.15, "a": -0.023}, "volume_above_measured_percent": -1.6, "magnetic_order": "antiferromagnetic", "vCPU_hours": 0.14, "longest_run": "Our DFT code, r²SCAN+D3 single point (8 atoms, 256 k-points, spin-polarised, light settings): 15 s on 4 vCPUs (Intel Xeon)"}, {"method": "r²SCAN+D4", "program": "our DFT code", "values": {"volume": 8.95, "a": 4.153}, "minus_measured": {"volume": -0.16, "a": -0.024}, "volume_above_measured_percent": -1.7, "magnetic_order": "antiferromagnetic", "vCPU_hours": 0.12, "longest_run": "Our DFT code, r²SCAN+D4 single point with band energies (4 atoms, 1,323 k-points, bands at 156 k-points, spin-polarised): 11 s on 4 vCPUs (Intel Xeon)"}, {"method": "r²SCAN+rVV10", "program": "our DFT code", "values": {"volume": 8.93, "a": 4.15}, "minus_measured": {"volume": -0.18, "a": -0.027}, "volume_above_measured_percent": -2.0, "magnetic_order": "antiferromagnetic", "vCPU_hours": 0.24, "longest_run": "Our DFT code, r²SCAN+rVV10 relaxation (4 atoms, 256 k-points, spin-polarised, 5 steps): 43 s on 4 vCPUs (Intel Xeon)"}], "functionals with a Hubbard U": [{"method": "PBE+U", "program": "our DFT code", "values": {"volume": 9.6, "a": 4.251}, "minus_measured": {"volume": 0.49, "a": 0.074}, "volume_above_measured_percent": 5.4, "magnetic_order": "antiferromagnetic", "vCPU_hours": 0.13, "longest_run": "Our DFT code, PBE+U relaxation (4 atoms, 256 k-points, spin-polarised, 4 steps): 15 s on 4 vCPUs (Intel Xeon)"}, {"method": "r²SCAN+U", "program": "our DFT code", "values": {"volume": 9.15, "a": 4.183}, "minus_measured": {"volume": 0.04, "a": 0.006}, "volume_above_measured_percent": 0.4, "magnetic_order": "antiferromagnetic", "vCPU_hours": 0.076, "longest_run": "Our DFT code, r²SCAN+U single point with band energies (4 atoms, 1,323 k-points, bands at 156 k-points, spin-polarised): 9 s on 4 vCPUs (Intel Xeon)"}, {"method": "r²SCAN+U, at 300 K with vibrations", "program": "Our DFT code; the learned potential PET-OMat", "structure_from": "r²SCAN+U", "calculation": "quasi-harmonic phonons", "magnetic_order_of_its_ground_state": "antiferromagnetic", "notes": ["Learned potentials only chose its wavevectors and screened its stability."], "values": {"volume": 9.27}, "details": {"volume": "and 9.15 without them"}, "minus_measured": {"volume": 0.16}, "vCPU_hours": 4.2, "longest_run": "Our DFT code, r²SCAN+U single point (16 atoms, 64 k-points, spin-polarised): 5.2 min on 4 vCPUs (Intel Xeon)"}], "hybrid functionals": [{"method": "B3LYP", "program": "our DFT code", "values": {"volume": 9.39, "a": 4.22}, "minus_measured": {"volume": 0.28, "a": 0.043}, "volume_above_measured_percent": 3.1, "magnetic_order": "antiferromagnetic", "vCPU_hours": 1.1, "longest_run": "Our DFT code, B3LYP relaxation (4 atoms, 256 k-points, spin-polarised, 5 steps): 70 s on 16 vCPUs (Intel Xeon)"}, {"method": "HSE06", "program": "our DFT code", "values": {"volume": 9.1, "a": 4.175}, "minus_measured": {"volume": -0.01, "a": -0.002}, "volume_above_measured_percent": -0.2, "magnetic_order": "antiferromagnetic", "vCPU_hours": 0.97, "longest_run": "Our DFT code, HSE06 relaxation (4 atoms, 256 k-points, spin-polarised, 4 steps): 50 s on 16 vCPUs (Intel Xeon)"}, {"method": "HSE06+D3", "program": "our DFT code", "caution": "Some of these results are doubtful; see the notes after them.", "values": {"volume": 8.96, "a": 4.154}, "minus_measured": {"volume": -0.15, "a": -0.023}, "volume_above_measured_percent": -1.6, "magnetic_order": "antiferromagnetic", "vCPU_hours": 1.4, "longest_run": "Our DFT code, r²SCAN+rVV10 single point with band energies (4 atoms, 1,323 k-points, bands at 37 k-points, spin-polarised): 2.5 min on 4 vCPUs (Intel Xeon)"}, {"method": "HSEsol", "program": "our DFT code", "values": {"volume": 8.79, "a": 4.128}, "minus_measured": {"volume": -0.32, "a": -0.049}, "volume_above_measured_percent": -3.5, "magnetic_order": "antiferromagnetic", "vCPU_hours": 1.4, "longest_run": "Our DFT code, HSEsol relaxation (4 atoms, 256 k-points, spin-polarised, 5 steps): 75 s on 16 vCPUs (Intel Xeon)"}, {"method": "PBE0", "program": "our DFT code", "values": {"volume": 9.09, "a": 4.175}, "minus_measured": {"volume": -0.02, "a": -0.002}, "volume_above_measured_percent": -0.2, "magnetic_order": "antiferromagnetic", "vCPU_hours": 2.7, "longest_run": "Our DFT code, PBE0 relaxation (4 atoms, 256 k-points, spin-polarised, 4 steps): 3.2 min on 16 vCPUs (Intel Xeon)"}, {"method": "r²SCAN0", "program": "our DFT code", "values": {"volume": 8.99, "a": 4.158}, "minus_measured": {"volume": -0.12, "a": -0.019}, "volume_above_measured_percent": -1.4, "magnetic_order": "antiferromagnetic", "vCPU_hours": 1.1, "longest_run": "Our DFT code, r²SCAN0 relaxation (4 atoms, 256 k-points, spin-polarised, 4 steps): 75 s on 16 vCPUs (Intel Xeon)"}, {"method": "r²SCANh", "program": "our DFT code", "values": {"volume": 9.01, "a": 4.162}, "minus_measured": {"volume": -0.1, "a": -0.015}, "volume_above_measured_percent": -1.1, "magnetic_order": "antiferromagnetic", "vCPU_hours": 1.0, "longest_run": "Our DFT code, r²SCANh relaxation (2 atoms, 8×8×8 k-mesh, spin-polarised, 4 steps): 77 s on 16 vCPUs (Intel Xeon)"}]}, "without_a_value": [{"methods": ["SCAN in VASP"], "why": "Our set-up doesn't run it."}, {"methods": ["r²SCAN-L in VASP"], "why": "Our set-up doesn't run it."}, {"methods": ["OFR2 in VASP"], "why": "Our set-up doesn't run it."}, {"methods": ["AFQMC on the volume"], "why": "Our set-up doesn't run it: As it's set up here, AFQMC walks closed shells at one k-point, so it takes only an insulator without moments, and this crystal isn't one."}], "notes_on_the_results": {"notes_on_several_methods": [{"methods": ["PBE+D3", "revPBE+D3", "r²SCAN+D3", "HSE06+D3"], "note": "D3's coefficients change steeply with this crystal's size, which may have given it a false cell, energy, modulus or magnetic order."}]}}